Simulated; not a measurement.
{"formula": "LaGaO3", "space_group": "Pnma", "property": "permittivity and refractive index", "units": {}, "notes": ["A static permittivity can change greatly with temperature where a phonon is soft.", "The starting structure is a measured one from the Crystallography Open Database, with 20 atoms in the primitive cell.", "A method without structure_from relaxed the crystal itself. Its time sums all of its runs on this crystal, with any search of magnetic orders. A method with structure_from starts from that ground state, whose runs its time leaves out, and so does one with relaxed_again_from, which then relaxes the crystal by its own method. Runs on elements and free atoms, which many crystals share, are mostly left out too. Machines differ, so like runs' times can differ severalfold. K-points are counted before symmetry."], "notes_on_several_methods": [{"methods": ["B3LYP", "HSE06", "HSE06+D3", "HSEsol", "PBE0", "r²SCAN0", "r²SCANh"], "note": "The force constants come from a coarser k-mesh than usual, and are corrected by the change that r²SCAN shows between the two."}], "caution": "Some of these results are doubtful; see the notes after them.", "measured": [{"quantity": "static permittivity", "value": 27, "conditions": "by microwave measurement, on a polycrystal", "source": "Zheng et al., Journal of Materials Science, 2005"}], "calculated": {"the local density approximation": [{"method": "LDA", "program": "dft", "structure_from": "LDA", "calculation": "the dielectric response", "values": {"static permittivity": 26.0}, "details": {"static permittivity": "a mean over directions, with 29.4 along a, 24.6 along b and 24 along c of the calculated Pnma cell"}, "minus_measured": {"static permittivity": -1.0}, "vCPU_hours": 0.5, "longest_run": "LDA DFPT Γ-point phonons, permittivity and Born charges with their ground state (20 atoms, 36 k-points, 144-point k-mesh for the field's response in a reduced basis): 1.9 min on 16 vCPUs (AMD EPYC)"}], "GGAs": [{"method": "BLYP", "program": "dft", "structure_from": "BLYP", "calculation": "the dielectric response", "values": {"static permittivity": 32.6}, "details": {"static permittivity": "a mean over directions, with 34 along a, 32.3 along b and 31.4 along c of the calculated Pnma cell"}, "minus_measured": {"static permittivity": 5.6}, "vCPU_hours": 0.39, "longest_run": "BLYP DFPT Γ-point phonons, permittivity and Born charges with their ground state (20 atoms, 36 k-points, 144-point k-mesh for the field's response in a reduced basis): 87 s on 16 vCPUs (AMD EPYC)"}, {"method": "PBE", "program": "dft", "structure_from": "PBE", "calculation": "the dielectric response", "values": {"static permittivity": 29.6}, "details": {"static permittivity": "a mean over directions, with 31.8 along a, 28.8 along b and 28.3 along c of the calculated Pnma cell"}, "minus_measured": {"static permittivity": 2.6}, "vCPU_hours": 0.41, "longest_run": "PBE DFPT Γ-point phonons, permittivity and Born charges with their ground state (20 atoms, 36 k-points, 144-point k-mesh for the field's response in a reduced basis): 92 s on 16 vCPUs (AMD EPYC)"}, {"method": "PBEsol", "program": "dft", "structure_from": "PBEsol", "calculation": "the dielectric response", "values": {"static permittivity": 27.1}, "details": {"static permittivity": "a mean over directions, with 30 along a, 25.9 along b and 25.5 along c of the calculated Pnma cell"}, "minus_measured": {"static permittivity": 0.1}, "vCPU_hours": 0.66, "longest_run": "PBEsol DFPT Γ-point phonons, permittivity and Born charges with their ground state (20 atoms, 36 k-points, 144-point k-mesh for the field's response in a reduced basis): 2.5 min on 16 vCPUs (Intel Xeon)"}, {"method": "revPBE", "program": "dft", "structure_from": "revPBE", "calculation": "the dielectric response", "values": {"static permittivity": 31.4}, "details": {"static permittivity": "a mean over directions, with 33.1 along a, 30.7 along b and 30.3 along c of the calculated Pnma cell"}, "minus_measured": {"static permittivity": 4.4}, "vCPU_hours": 1.0, "longest_run": "revPBE DFPT Γ-point phonons, permittivity and Born charges with their ground state (20 atoms, 36 k-points, 144-point k-mesh for the field's response in a reduced basis): 3.7 min on 16 vCPUs (Intel Xeon)"}, {"method": "RPBE", "program": "dft", "structure_from": "RPBE", "calculation": "the dielectric response", "values": {"static permittivity": 32.2}, "details": {"static permittivity": "a mean over directions, with 33.8 along a, 31.6 along b and 31.1 along c of the calculated Pnma cell"}, "minus_measured": {"static permittivity": 5.2}, "vCPU_hours": 0.7, "longest_run": "RPBE DFPT Γ-point phonons, permittivity and Born charges with their ground state (20 atoms, 36 k-points, 144-point k-mesh for the field's response in a reduced basis): 2.6 min on 16 vCPUs (AMD EPYC)"}], "GGAs with dispersion forces": [{"method": "PBE+D3", "program": "dft", "structure_from": "PBE+D3", "calculation": "the dielectric response", "values": {"static permittivity": 27.5}, "details": {"static permittivity": "a mean over directions, with 30.1 along a, 26.5 along b and 26 along c of the calculated Pnma cell"}, "minus_measured": {"static permittivity": 0.5}, "vCPU_hours": 0.44, "longest_run": "PBE+D3 DFPT Γ-point phonons, permittivity and Born charges with their ground state (20 atoms, 36 k-points, 144-point k-mesh for the field's response in a reduced basis): 99 s on 16 vCPUs (AMD EPYC)"}, {"method": "revPBE+D3", "program": "dft", "structure_from": "revPBE+D3", "calculation": "the dielectric response", "values": {"static permittivity": 27.2}, "details": {"static permittivity": "a mean over directions, with 29.7 along a, 26.1 along b and 25.7 along c of the calculated Pnma cell"}, "minus_measured": {"static permittivity": 0.2}, "vCPU_hours": 0.48, "longest_run": "revPBE+D3 DFPT Γ-point phonons, permittivity and Born charges with their ground state (20 atoms, 36 k-points, 144-point k-mesh for the field's response in a reduced basis): 1.8 min on 16 vCPUs (AMD EPYC)"}], "meta-GGAs": [{"method": "r²SCAN", "program": "dft", "structure_from": "r²SCAN", "calculation": "the dielectric response", "values": {"static permittivity": 27.1}, "details": {"static permittivity": "a mean over directions, with 30.7 along a, 25.4 along b and 25 along c of the calculated Pnma cell"}, "minus_measured": {"static permittivity": 0.1}, "vCPU_hours": 1.0, "longest_run": "r²SCAN DFPT Γ-point phonons, permittivity and Born charges with their ground state (20 atoms, 36 k-points, 144-point k-mesh for the field's response in a reduced basis): 3.9 min on 16 vCPUs (AMD EPYC)"}, {"method": "r²SCAN+D3", "program": "dft", "structure_from": "r²SCAN+D3", "calculation": "the dielectric response", "values": {"static permittivity": 26.2}, "details": {"static permittivity": "a mean over directions, with 29.9 along a, 24.6 along b and 24.1 along c of the calculated Pnma cell"}, "minus_measured": {"static permittivity": -0.8}, "vCPU_hours": 0.88, "longest_run": "r²SCAN+D3 DFPT Γ-point phonons, permittivity and Born charges with their ground state (20 atoms, 36 k-points, 144-point k-mesh for the field's response in a reduced basis): 3.3 min on 16 vCPUs (AMD EPYC)"}, {"method": "r²SCAN+D4", "program": "dft", "structure_from": "r²SCAN+D4", "calculation": "the dielectric response", "values": {"static permittivity": 26.4}, "details": {"static permittivity": "a mean over directions, with 30 along a, 24.8 along b and 24.3 along c of the calculated Pnma cell"}, "minus_measured": {"static permittivity": -0.6}, "vCPU_hours": 0.85, "longest_run": "r²SCAN+D4 finite-difference Γ-point phonons with their ground state (20 atoms, 36 k-points): 99 s on 16 vCPUs (Intel Xeon)"}, {"method": "r²SCAN+rVV10", "program": "dft", "structure_from": "r²SCAN+rVV10", "calculation": "the dielectric response", "values": {"static permittivity": 26.0}, "details": {"static permittivity": "a mean over directions, with 29.7 along a, 24.4 along b and 23.9 along c of the calculated Pnma cell"}, "minus_measured": {"static permittivity": -1.0}, "vCPU_hours": 1.3, "longest_run": "r²SCAN+rVV10 finite-difference Γ-point phonons with their ground state (20 atoms, 36 k-points): 3.4 min on 16 vCPUs (AMD EPYC)"}], "hybrid functionals": [{"method": "B3LYP", "program": "dft", "structure_from": "B3LYP", "calculation": "the dielectric response", "caution": "Some of these results are doubtful; see the notes after them.", "values": {"static permittivity": 28.2}, "details": {"static permittivity": "a mean over directions, with 30.3 along a, 27.4 along b and 26.9 along c of the calculated Pnma cell"}, "minus_measured": {"static permittivity": 1.2}, "vCPU_hours": 11, "longest_run": "B3LYP DFPT Γ-point phonons with their ground state (20 atoms, 3×3×3 k-mesh): 30 min on 16 vCPUs (Intel Xeon)"}, {"method": "HSE06", "program": "dft", "structure_from": "HSE06", "calculation": "the dielectric response", "caution": "Some of these results are doubtful; see the notes after them.", "values": {"static permittivity": 26.0}, "details": {"static permittivity": "a mean over directions, with 28.5 along a, 24.8 along b and 24.6 along c of the calculated Pnma cell"}, "minus_measured": {"static permittivity": -1.0}, "vCPU_hours": 13, "longest_run": "HSE06 DFPT Γ-point phonons with their ground state (20 atoms, 3×3×3 k-mesh): 34 min on 16 vCPUs (Intel Xeon)"}, {"method": "HSE06+D3", "program": "dft", "structure_from": "HSE06+D3", "calculation": "the dielectric response", "caution": "Some of these results are doubtful; see the notes after them.", "values": {"static permittivity": 23.9}, "details": {"static permittivity": "a mean over directions, with 26.9 along a, 22.5 along b and 22.1 along c of the calculated Pnma cell"}, "minus_measured": {"static permittivity": -3.1}, "vCPU_hours": 8.5, "longest_run": "HSE06+D3 DFPT Γ-point phonons with their ground state (20 atoms, 3×3×3 k-mesh): 16 min on 16 vCPUs (AMD EPYC)"}, {"method": "HSEsol", "program": "dft", "structure_from": "HSEsol", "calculation": "the dielectric response", "caution": "Some of these results are doubtful; see the notes after them.", "values": {"static permittivity": 24.7}, "details": {"static permittivity": "a mean over directions, with 27.8 along a, 23.3 along b and 22.9 along c of the calculated Pnma cell"}, "minus_measured": {"static permittivity": -2.3}, "vCPU_hours": 7.5, "longest_run": "HSEsol DFPT Γ-point phonons with their ground state (20 atoms, 3×3×3 k-mesh): 15 min on 16 vCPUs (AMD EPYC)"}, {"method": "PBE0", "program": "dft", "structure_from": "PBE0", "calculation": "the dielectric response", "caution": "Some of these results are doubtful; see the notes after them.", "values": {"static permittivity": 25.9}, "details": {"static permittivity": "a mean over directions, with 28.5 along a, 24.8 along b and 24.5 along c of the calculated Pnma cell"}, "minus_measured": {"static permittivity": -1.1}, "vCPU_hours": 13, "longest_run": "PBE0 DFPT Γ-point phonons with their ground state (20 atoms, 3×3×3 k-mesh): 36 min on 16 vCPUs (Intel Xeon)"}, {"method": "r²SCAN0", "program": "dft", "structure_from": "r²SCAN0", "calculation": "the dielectric response", "caution": "Some of these results are doubtful; see the notes after them.", "values": {"static permittivity": 24.9}, "details": {"static permittivity": "a mean over directions, with 28.4 along a, 23.4 along b and 22.8 along c of the calculated Pnma cell"}, "minus_measured": {"static permittivity": -2.1}, "vCPU_hours": 7.7, "longest_run": "r²SCAN0 DFPT Γ-point phonons with their ground state (20 atoms, 3×3×3 k-mesh): 15 min on 16 vCPUs (AMD EPYC)"}, {"method": "r²SCANh", "program": "dft", "structure_from": "r²SCANh", "calculation": "the dielectric response", "caution": "Some of these results are doubtful; see the notes after them.", "values": {"static permittivity": 26.1}, "details": {"static permittivity": "a mean over directions, with 29.6 along a, 24.5 along b and 24 along c of the calculated Pnma cell"}, "minus_measured": {"static permittivity": -0.9}, "vCPU_hours": 7.5, "longest_run": "r²SCANh DFPT Γ-point phonons with their ground state (20 atoms, 3×3×3 k-mesh): 15 min on 16 vCPUs (AMD EPYC)"}]}, "without_a_value": [{"methods": ["a repeat of the dielectric response, on r²SCAN"], "why": "It ran, and gave no value of this that we count."}], "notes_on_the_results": {"notes_on_several_methods": [{"methods": ["B3LYP", "HSE06", "HSE06+D3", "HSEsol", "PBE0", "r²SCAN0", "r²SCANh"], "note": "The field's k-mesh was a little too coarse. So the response is corrected by two thirds of the change that r²SCAN shows from that mesh to a converged one, since HSE06's electronic permittivity changed by about that share in our tests."}]}}